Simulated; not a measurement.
{"formula": "Nb3Al", "space_group": "Pm-3n", "property": "sound and Debye temperature", "units": {"Debye temperature": "K"}, "notes": ["The starting structure is a calculated one from the Materials Project, with 8 atoms in the primitive cell.", "A method without structure_from relaxed the crystal itself. Its time sums all of its runs on this crystal, with any search of magnetic orders. A method with structure_from starts from that ground state, whose runs its time leaves out, and so does one with relaxed_again_from, which then relaxes the crystal by its own method. Runs on elements and free atoms, which many crystals share, are mostly left out too. Machines differ, so like runs' times can differ severalfold. K-points are counted before symmetry."], "notes_on_several_methods": [{"methods": ["HSE06+D3, from the polycrystal's moduli", "HSE06, from the polycrystal's moduli", "HSEsol, from the polycrystal's moduli", "r²SCANh, from the polycrystal's moduli"], "note": "Those differ slightly, which adds to the error of any difference between the runs, and can by itself fail a check."}], "measured": [{"quantity": "Debye temperature", "value": 283, "conditions": "from the heat capacity", "source": "quoted by Stewart, arXiv:1505.06393, 2015"}], "calculated": {"the local density approximation": [{"method": "LDA, from the elastic constants", "program": "our DFT code", "structure_from": "LDA", "calculation": "Christoffel's equation for sound", "values": {"Debye temperature": 280}, "minus_measured": {"Debye temperature": -3}, "vCPU_hours": 0.5, "longest_run": "Our DFT code, LDA relaxation in a fixed cell for the elastic constants (8 atoms, 13×13×13 k-mesh, 6 steps): 79 s on 16 vCPUs (Intel Xeon)"}], "GGAs": [{"method": "AM05, from the elastic constants", "program": "VASP 6.6.1", "structure_from": "AM05", "calculation": "Christoffel's equation for sound", "values": {"Debye temperature": 280}, "minus_measured": {"Debye temperature": -3}}], "GGAs with dispersion forces": [{"method": "PBE+D3, from the elastic constants", "program": "our DFT code", "structure_from": "PBE+D3", "calculation": "Christoffel's equation for sound", "values": {"Debye temperature": 295}, "minus_measured": {"Debye temperature": 12}, "vCPU_hours": 0.36, "longest_run": "Our DFT code, PBE+D3 relaxation in a fixed cell for the elastic constants (8 atoms, 13×13×13 k-mesh, 6 steps): 41 s on 16 vCPUs (Intel Xeon)"}, {"method": "revPBE+D3, from the elastic constants", "program": "our DFT code", "structure_from": "revPBE+D3", "calculation": "Christoffel's equation for sound", "values": {"Debye temperature": 321}, "minus_measured": {"Debye temperature": 38}, "vCPU_hours": 0.19, "longest_run": "Our DFT code, revPBE+D3 relaxation in a fixed cell for the elastic constants (8 atoms, 13×13×13 k-mesh, 6 steps): 23 s on 16 vCPUs (AMD EPYC)"}, {"method": "rVV10, from the elastic constants", "program": "VASP 6.6.1", "structure_from": "rVV10", "calculation": "Christoffel's equation for sound", "values": {"Debye temperature": 278}, "minus_measured": {"Debye temperature": -5}}], "meta-GGAs": [{"method": "MS2, from the elastic constants", "program": "VASP 6.6.1", "structure_from": "MS2", "calculation": "Christoffel's equation for sound", "values": {"Debye temperature": 262}, "minus_measured": {"Debye temperature": -21}}, {"method": "revTPSS, from the elastic constants", "program": "VASP 6.6.1", "structure_from": "revTPSS", "calculation": "Christoffel's equation for sound", "values": {"Debye temperature": 287}, "minus_measured": {"Debye temperature": 4}}, {"method": "r²SCAN+D3, from the elastic constants", "program": "our DFT code", "structure_from": "r²SCAN+D3", "calculation": "Christoffel's equation for sound", "values": {"Debye temperature": 280}, "minus_measured": {"Debye temperature": -3}, "vCPU_hours": 0.61, "longest_run": "Our DFT code, r²SCAN+D3 relaxation in a fixed cell for the elastic constants (8 atoms, 13×13×13 k-mesh, 7 steps): 86 s on 16 vCPUs (Intel Xeon)"}, {"method": "r²SCAN+D4, from the elastic constants", "program": "our DFT code", "structure_from": "r²SCAN+D4", "calculation": "Christoffel's equation for sound", "values": {"Debye temperature": 268}, "minus_measured": {"Debye temperature": -15}, "vCPU_hours": 0.98, "longest_run": "Our DFT code, r²SCAN+D4 relaxation in a fixed cell for the elastic constants (8 atoms, 13×13×13 k-mesh, 5 steps): 2.0 min on 16 vCPUs (Intel Xeon)"}, {"method": "r²SCAN+rVV10, from the elastic constants", "program": "our DFT code", "structure_from": "r²SCAN+rVV10", "calculation": "Christoffel's equation for sound", "values": {"Debye temperature": 271}, "minus_measured": {"Debye temperature": -12}, "vCPU_hours": 1.0, "longest_run": "Our DFT code, r²SCAN+rVV10 relaxation in a fixed cell for the elastic constants (8 atoms, 13×13×13 k-mesh, 5 steps): 2.0 min on 16 vCPUs (Intel Xeon)"}, {"method": "r²SCAN, from the elastic constants", "program": "our DFT code", "structure_from": "r²SCAN", "calculation": "Christoffel's equation for sound", "values": {"Debye temperature": 262}, "minus_measured": {"Debye temperature": -21}, "vCPU_hours": 0.79, "longest_run": "Our DFT code, r²SCAN relaxation in a fixed cell for the elastic constants (8 atoms, 13×13×13 k-mesh, 7 steps): 7.7 min on 4 vCPUs (Intel Xeon Platinum 8488C)"}, {"method": "r²SCAN, from the elastic constants", "program": "VASP 6.6.1", "structure_from": "r²SCAN", "calculation": "Christoffel's equation for sound", "values": {"Debye temperature": 261}, "minus_measured": {"Debye temperature": -22}}], "hybrid functionals": [{"method": "HSE06+D3, from the polycrystal's moduli", "program": "our DFT code", "structure_from": "HSE06+D3", "calculation": "small strains in HSE06", "notes": ["Our DFT code strained the relaxed crystal in HSE06+D3. Its stresses are corrected for a coarse k-mesh by runs of r²SCAN+rVV10."], "values": {"Debye temperature": 279}, "minus_measured": {"Debye temperature": -4}, "vCPU_hours": 1.5, "longest_run": "Our DFT code, HSE06+D3 relaxation in a fixed cell for the elastic constants (8 atoms, 5×5×5 k-mesh, 5 steps): 97 s on 16 vCPUs (AMD EPYC)", "notes_on_the_results": {"notes": ["With 128 k-points on the coarse mesh in place of 125, the bulk and shear moduli are 192 and 33.0 GPa, and single strains' stiffnesses move by up to 8%."]}}, {"method": "HSE06, from the polycrystal's moduli", "program": "our DFT code", "structure_from": "HSE06", "calculation": "small strains in HSE06", "notes": ["Our DFT code strained the relaxed crystal in HSE06. Its stresses are corrected for a coarse k-mesh by runs of r²SCAN."], "values": {"Debye temperature": 213}, "minus_measured": {"Debye temperature": -70}, "vCPU_hours": 2.5, "longest_run": "Our DFT code, HSE06 relaxation in a fixed cell for the elastic constants (8 atoms, 5×5×5 k-mesh, 5 steps): 4.2 min on 16 vCPUs (Intel Xeon)", "notes_on_the_results": {"notes": ["With 128 k-points on the coarse mesh in place of 125, the bulk and shear moduli are 174 and 18.9 GPa, and single strains' stiffnesses move by up to 8%."]}}, {"method": "HSEsol, from the polycrystal's moduli", "program": "our DFT code", "structure_from": "HSEsol", "calculation": "small strains in a hybrid", "notes": ["Our DFT code strained the relaxed crystal in HSEsol. Its stresses are corrected for a coarse k-mesh by runs of r²SCAN."], "values": {"Debye temperature": 227}, "minus_measured": {"Debye temperature": -56}, "vCPU_hours": 3.1, "longest_run": "Our DFT code, HSEsol relaxation in a fixed cell for the elastic constants (8 atoms, 5×5×5 k-mesh, 5 steps): 3.4 min on 16 vCPUs (Intel Xeon)", "notes_on_the_results": {"notes": ["With 128 k-points on the coarse mesh in place of 125, the bulk and shear moduli are 182 and 21.5 GPa, and single strains' stiffnesses move by up to 8%."]}}, {"method": "r²SCANh, from the polycrystal's moduli", "program": "our DFT code", "structure_from": "r²SCANh", "calculation": "small strains in a hybrid", "notes": ["Our DFT code strained the relaxed crystal in r²SCANh. Its stresses are corrected for a coarse k-mesh by runs of r²SCAN.", "With unscreened exchange a metal's shear constants may be further off."], "values": {"Debye temperature": 216}, "minus_measured": {"Debye temperature": -67}, "vCPU_hours": 2.6, "longest_run": "Our DFT code, r²SCANh relaxation in a fixed cell for the elastic constants (8 atoms, 5×5×5 k-mesh, 5 steps): 2.5 min on 16 vCPUs (Intel Xeon)", "notes_on_the_results": {"notes": ["With 128 k-points on the coarse mesh in place of 125, the bulk and shear moduli are 173 and 18.6 GPa, and single strains' stiffnesses move by up to 9%."]}}]}, "without_a_value": [{"methods": ["Christoffel's equation for sound, on SCAN in VASP"], "why": "It ran, and gave no value of this that we count. Its report says: Sound, from the elastic constants by VASP's SCAN: not settled. A strained cell lies 2.9 meV per atom lower than it would if its stress were linear in the strain, so the stresses give no reliable elastic constants. That can happen where a strain lets an open shell's orbitals or spins settle into another state, or where the crystal is near an instability."}, {"methods": ["small strains in a hybrid, on PBE0 in our DFT code"], "why": "It ran, and gave no value of this that we count. Its report says: The crystal is mechanically unstable, and has no moduli: the strain ε₆ lowers its energy."}, {"methods": ["small strains in a hybrid, on B3LYP in our DFT code"], "why": "It ran, and gave no value of this that we count. Its report says: There are no elastic constants in B3LYP. A strained cell's energy doesn't fit a stress that is linear in the strain, as happens near an instability. That was in r²SCAN at B3LYP's lattice, where the cells are first relaxed, so none was run in B3LYP."}, {"methods": ["small strains in a hybrid, on r²SCAN0 in our DFT code"], "why": "It ran, and gave no value of this that we count. Its report says: There are no reliable elastic constants in r²SCAN0. A strained cell lies 2.2 meV per atom lower than it would if its stress were linear in the strain, so the stresses give no reliable elastic constants. That can happen where a strain lets an open shell's orbitals or spins settle into another state, or where the crystal is near an instability."}, {"methods": ["Christoffel's equation for sound, on PBEsol in our DFT code"], "why": "It ran, and gave no value of this that we count. Its report says: Sound, from the elastic constants by our DFT code's PBEsol: not settled. Two cells with opposite strains lie on average 2.11 meV per atom lower than they would if their stress were linear in the strain, so the stresses give no reliable elastic constants. That happens where a strain of that size tips the atoms towards another arrangement."}, {"methods": ["Christoffel's equation for sound, on RPBE in our DFT code"], "why": "It ran, and gave no value of this that we count. Its report says: Sound, from the elastic constants by our DFT code's RPBE: not settled. Two cells with opposite strains lie on average 2.53 meV per atom lower than they would if their stress were linear in the strain, so the stresses give no reliable elastic constants. That happens where a strain of that size tips the atoms towards another arrangement."}, {"methods": ["Christoffel's equation for sound, on revPBE in our DFT code"], "why": "It ran, and gave no value of this that we count. Its report says: Sound, from the elastic constants by our DFT code's revPBE: not settled. Two cells with opposite strains lie on average 2.50 meV per atom lower than they would if their stress were linear in the strain, so the stresses give no reliable elastic constants. That happens where a strain of that size tips the atoms towards another arrangement."}, {"methods": ["Christoffel's equation for sound, on BLYP in our DFT code"], "why": "It ran, and gave no value of this that we count. Its report says: Sound, from the elastic constants by our DFT code's BLYP: not settled. Two cells with opposite strains lie on average 3.31 meV per atom lower than they would if their stress were linear in the strain, so the stresses give no reliable elastic constants. That happens where a strain of that size tips the atoms towards another arrangement."}, {"methods": ["Christoffel's equation for sound, on BEEF-vdW in VASP"], "why": "It ran, and gave no value of this that we count. Its report says: Sound, from the elastic constants by VASP's BEEF-vdW: not settled. Two cells with opposite strains lie on average 2.29 meV per atom lower than they would if their stress were linear in the strain, so the stresses give no reliable elastic constants. That happens where a strain of that size tips the atoms towards another arrangement."}, {"methods": ["Christoffel's equation for sound, on vdW-DF2 in VASP"], "why": "It ran, and gave no value of this that we count. Its report says: Sound, from the elastic constants by VASP's vdW-DF2: not settled. Two cells with opposite strains lie on average 2.59 meV per atom lower than they would if their stress were linear in the strain, so the stresses give no reliable elastic constants. That happens where a strain of that size tips the atoms towards another arrangement."}, {"methods": ["Christoffel's equation for sound, on rev-vdW-DF2 in VASP"], "why": "It ran, and gave no value of this that we count. Its report says: Sound, from the elastic constants by VASP's rev-vdW-DF2: not settled. Two cells with opposite strains lie on average 2.32 meV per atom lower than they would if their stress were linear in the strain, so the stresses give no reliable elastic constants. That happens where a strain of that size tips the atoms towards another arrangement."}, {"methods": ["Christoffel's equation for sound, on optB86b-vdW in VASP"], "why": "It ran, and gave no value of this that we count. Its report says: Sound, from the elastic constants by VASP's optB86b-vdW: not settled. Two cells with opposite strains lie on average 2.30 meV per atom lower than they would if their stress were linear in the strain, so the stresses give no reliable elastic constants. That happens where a strain of that size tips the atoms towards another arrangement."}, {"methods": ["Christoffel's equation for sound, on optB88-vdW in VASP"], "why": "It ran, and gave no value of this that we count. Its report says: Sound, from the elastic constants by VASP's optB88-vdW: not settled. Two cells with opposite strains lie on average 2.58 meV per atom lower than they would if their stress were linear in the strain, so the stresses give no reliable elastic constants. That happens where a strain of that size tips the atoms towards another arrangement."}, {"methods": ["Christoffel's equation for sound, on vdW-DF-cx in VASP"], "why": "It ran, and gave no value of this that we count. Its report says: Sound, from the elastic constants by VASP's vdW-DF-cx: not settled. Two cells with opposite strains lie on average 2.20 meV per atom lower than they would if their stress were linear in the strain, so the stresses give no reliable elastic constants. That happens where a strain of that size tips the atoms towards another arrangement."}, {"methods": ["Christoffel's equation for sound, on vdW-DF3-opt2 in VASP"], "why": "It ran, and gave no value of this that we count. Its report says: Sound, from the elastic constants by VASP's vdW-DF3-opt2: not settled. Two cells with opposite strains lie on average 2.29 meV per atom lower than they would if their stress were linear in the strain, so the stresses give no reliable elastic constants. That happens where a strain of that size tips the atoms towards another arrangement."}, {"methods": ["Christoffel's equation for sound, on LAK in VASP"], "why": "It ran, and gave no value of this that we count. Its report says: Sound, from the elastic constants by VASP's LAK: not settled. A strained cell lies 2.5 meV per atom lower than it would if its stress were linear in the strain, so the stresses give no reliable elastic constants. That can happen where a strain lets an open shell's orbitals or spins settle into another state, or where the crystal is near an instability."}, {"methods": ["Christoffel's equation for sound, on PBE in our DFT code"], "why": "It ran, and gave no value of this that we count. Its report says: Sound, from the elastic constants by our DFT code's PBE: not settled. Two cells with opposite strains lie on average 2.38 meV per atom lower than they would if their stress were linear in the strain, so the stresses give no reliable elastic constants. That happens where a strain of that size tips the atoms towards another arrangement."}, {"methods": ["Christoffel's equation for sound, on OFR2 in VASP"], "why": "It ran, and gave no value of this that we count. Its report says: Sound, from the elastic constants by VASP's OFR2: not settled. Two cells with opposite strains lie on average 2.49 meV per atom lower than they would if their stress were linear in the strain, so the stresses give no reliable elastic constants. That happens where a strain of that size tips the atoms towards another arrangement."}]}